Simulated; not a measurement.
{"formula": "Nd2Zr2O7", "space_group": "Fd-3m", "property": "stiffness", "units": {"isotropic shear modulus": "GPa", "isotropic Young's modulus": "GPa"}, "notes": ["Crystals usually soften as they warm, so a modulus that is measured at room temperature tends to lie below the true one at 0 K.", "The starting structure is a measured one from the Crystallography Open Database, with 22 atoms in the primitive cell.", "Our PAW files hold the 4f electrons of Nd in the core, as those of a trivalent ion, so its 4f moments and levels are left out unless a method treats that shell by name.", "A method without structure_from relaxed the crystal itself. Its time sums all of its runs on this crystal, with any search of magnetic orders. A method with structure_from starts from that ground state, whose runs its time leaves out, and so does one with relaxed_again_from, which then relaxes the crystal by its own method. Runs on elements and free atoms, which many crystals share, are mostly left out too. Machines differ, so like runs' times can differ severalfold. K-points are counted before symmetry."], "measured": [{"quantity": "isotropic shear modulus", "value": 86, "source": "quoted by Lan et al., arXiv:1503.03875, 2015", "remark": "In a magnet, the spins and their domains can soften a measured modulus."}, {"quantity": "isotropic Young's modulus", "value": 219, "source": "quoted by Lan et al., arXiv:1503.03875, 2015", "remark": "In a magnet, the spins and their domains can soften a measured modulus."}, {"quantity": "isotropic Poisson's ratio", "value": 0.271, "source": "quoted by Lan et al., arXiv:1503.03875, 2015"}], "calculated": {"hybrid functionals": [{"method": "B3LYP", "program": "dft", "structure_from": "B3LYP", "calculation": "small strains in a hybrid", "notes": ["The DFT code strained the relaxed crystal in B3LYP. Its stresses are corrected for a coarse k-mesh by runs of r²SCAN."], "values": {"isotropic shear modulus": 93.0, "isotropic Young's modulus": 236, "isotropic Poisson's ratio": 0.266}, "minus_measured": {"isotropic shear modulus": 7.0, "isotropic Young's modulus": 17, "isotropic Poisson's ratio": -0.005}, "vCPU_hours": 0.95, "longest_run": "B3LYP relaxation in a fixed cell for the elastic constants (22 atoms, 2×2×2 k-mesh, 3 steps): 78 s on 16 vCPUs (AMD EPYC)"}, {"method": "HSE06", "program": "dft", "structure_from": "HSE06", "calculation": "small strains in HSE06", "notes": ["The DFT code strained the relaxed crystal in HSE06. Its stresses are corrected for a coarse k-mesh by runs of r²SCAN."], "values": {"isotropic shear modulus": 96.1, "isotropic Young's modulus": 244, "isotropic Poisson's ratio": 0.269}, "minus_measured": {"isotropic shear modulus": 10.1, "isotropic Young's modulus": 25, "isotropic Poisson's ratio": -0.002}, "vCPU_hours": 1.1, "longest_run": "HSE06 relaxation in a fixed cell for the elastic constants (22 atoms, 2×2×2 k-mesh, 5 steps): 2.4 min on 16 vCPUs (Intel Xeon)"}, {"method": "HSE06+D3", "program": "dft", "structure_from": "HSE06+D3", "calculation": "small strains in HSE06", "notes": ["The DFT code strained the relaxed crystal in HSE06+D3. Its stresses are corrected for a coarse k-mesh by runs of r²SCAN+rVV10."], "values": {"isotropic shear modulus": 99.3, "isotropic Young's modulus": 253, "isotropic Poisson's ratio": 0.271}, "minus_measured": {"isotropic shear modulus": 13.3, "isotropic Young's modulus": 34, "isotropic Poisson's ratio": 0.0}, "vCPU_hours": 1.2, "longest_run": "HSE06+D3 relaxation in a fixed cell for the elastic constants (22 atoms, 2×2×2 k-mesh, 5 steps): 2.1 min on 16 vCPUs (AMD EPYC)"}, {"method": "HSEsol", "program": "dft", "structure_from": "HSEsol", "calculation": "small strains in a hybrid", "notes": ["The DFT code strained the relaxed crystal in HSEsol. Its stresses are corrected for a coarse k-mesh by runs of r²SCAN."], "values": {"isotropic shear modulus": 99.7, "isotropic Young's modulus": 254, "isotropic Poisson's ratio": 0.272}, "minus_measured": {"isotropic shear modulus": 13.7, "isotropic Young's modulus": 35, "isotropic Poisson's ratio": 0.001}, "vCPU_hours": 1.0, "longest_run": "HSEsol relaxation in a fixed cell for the elastic constants (22 atoms, 2×2×2 k-mesh, 5 steps): 1.7 min on 16 vCPUs (AMD EPYC)"}, {"method": "PBE0", "program": "dft", "structure_from": "PBE0", "calculation": "small strains in a hybrid", "notes": ["The DFT code strained the relaxed crystal in PBE0. Its stresses are corrected for a coarse k-mesh by runs of r²SCAN."], "values": {"isotropic shear modulus": 96.3, "isotropic Young's modulus": 244, "isotropic Poisson's ratio": 0.269}, "minus_measured": {"isotropic shear modulus": 10.3, "isotropic Young's modulus": 25, "isotropic Poisson's ratio": -0.002}, "vCPU_hours": 0.95, "longest_run": "PBE0 relaxation in a fixed cell for the elastic constants (22 atoms, 2×2×2 k-mesh, 4 steps): 1.9 min on 16 vCPUs (AMD EPYC)"}, {"method": "r²SCAN0", "program": "dft", "structure_from": "r²SCAN0", "calculation": "small strains in a hybrid", "notes": ["The DFT code strained the relaxed crystal in r²SCAN0. Its stresses are corrected for a coarse k-mesh by runs of r²SCAN."], "values": {"isotropic shear modulus": 101, "isotropic Young's modulus": 255, "isotropic Poisson's ratio": 0.27}, "minus_measured": {"isotropic shear modulus": 15, "isotropic Young's modulus": 36, "isotropic Poisson's ratio": -0.001}, "vCPU_hours": 1.2, "longest_run": "r²SCAN0 relaxation in a fixed cell for the elastic constants (22 atoms, 2×2×2 k-mesh, 3 steps): 2.0 min on 16 vCPUs (AMD EPYC)"}, {"method": "r²SCANh", "program": "dft", "structure_from": "r²SCANh", "calculation": "small strains in a hybrid", "notes": ["The DFT code strained the relaxed crystal in r²SCANh. Its stresses are corrected for a coarse k-mesh by runs of r²SCAN."], "values": {"isotropic shear modulus": 96.9, "isotropic Young's modulus": 246, "isotropic Poisson's ratio": 0.271}, "minus_measured": {"isotropic shear modulus": 10.9, "isotropic Young's modulus": 27, "isotropic Poisson's ratio": 0.0}, "vCPU_hours": 1.3, "longest_run": "r²SCANh relaxation in a fixed cell for the elastic constants (22 atoms, 2×2×2 k-mesh, 3 steps): 2.3 min on 16 vCPUs (Intel Xeon)"}]}}